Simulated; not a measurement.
{"formula": "CsBr", "space_group": "Pm-3m", "property": "heat capacity and entropy", "units": {"heat capacity": "J/(K·mol of atoms)", "standard entropy": "J/(K·mol of atoms)"}, "notes": ["A measured heat capacity is at constant pressure, and so tends to lie above one at constant volume. It also includes any share of the spins and of the conduction electrons.", "A measured entropy includes any share of the spins and of the conduction electrons, and what expansion adds, which a value at a fixed volume leaves out.", "The starting structure is a measured one from the Crystallography Open Database, with 2 atoms in the primitive cell.", "A method without structure_from relaxed the crystal itself. Its time sums all of its runs on this crystal, with any search of magnetic orders. A method with structure_from starts from that ground state, whose runs its time leaves out, and so does one with relaxed_again_from, which then relaxes the crystal by its own method. Runs on elements and free atoms, which many crystals share, are mostly left out too. Machines differ, so like runs' times can differ severalfold. K-points are counted before symmetry."], "measured": [{"quantity": "heat capacity", "value": 26.45, "conditions": "at 298 K", "source": "quoted by the CRC Handbook of Chemistry and Physics, 2000"}, {"quantity": "standard entropy", "value": 56.55, "conditions": "at 298 K", "source": "quoted by the CRC Handbook of Chemistry and Physics, 2000"}], "calculated": {"learned potentials": [{"method": "PET-MAD", "program": "the learned potential PET-MAD", "relaxed_again_from": "r²SCAN+rVV10", "calculation": "harmonic phonons in a learned potential", "qualified_as": {"heat capacity": "harmonic, at constant volume, on a structure that the potential relaxed and DFT didn't, at 298 K", "standard entropy": "harmonic, on a structure that the potential relaxed and DFT didn't, at 298 K"}, "values": {"heat capacity": 24.7, "standard entropy": 56.4}, "minus_measured": {"heat capacity": -1.8, "standard entropy": -0.1}, "vCPU_hours": 0.026, "longest_run": "phonopy, phonon spectrum and thermal properties from given force constants (2 atoms): 1 s on 4 vCPUs (AMD EPYC)"}, {"method": "PET-MAD, quasi-harmonic to first order, at constant pressure, on a structure that the potential relaxed and DFT didn't, at 300 K", "program": "the learned potential PET-MAD", "relaxed_again_from": "r²SCAN+rVV10", "calculation": "quasi-harmonic phonons in a learned potential", "values": {"heat capacity": 26.8}, "minus_measured": {"heat capacity": 0.4}, "vCPU_hours": 0.039, "longest_run": "The learned potential PET-MAD, relaxation, and quasi-harmonic phonons in supercells (2-atom unit cell): 23 s on 4 vCPUs (AMD EPYC)"}, {"method": "PET-OMAD", "program": "the learned potential PET-OMAD", "relaxed_again_from": "r²SCAN+rVV10", "calculation": "harmonic phonons in a learned potential", "qualified_as": {"heat capacity": "harmonic, at constant volume, on a structure that the potential relaxed and DFT didn't, at 298 K", "standard entropy": "harmonic, on a structure that the potential relaxed and DFT didn't, at 298 K"}, "values": {"heat capacity": 24.8, "standard entropy": 57.7}, "minus_measured": {"heat capacity": -1.6, "standard entropy": 1.2}, "vCPU_hours": 0.022, "longest_run": "phonopy, phonon spectrum and thermal properties from given force constants (2 atoms): 2 s on 4 vCPUs (AMD EPYC)"}, {"method": "PET-OMAD, quasi-harmonic to first order, at constant pressure, on a structure that the potential relaxed and DFT didn't, at 300 K", "program": "the learned potential PET-OMAD", "relaxed_again_from": "r²SCAN+rVV10", "calculation": "quasi-harmonic phonons in a learned potential", "values": {"heat capacity": 27.5}, "minus_measured": {"heat capacity": 1.1}, "vCPU_hours": 0.034, "longest_run": "The learned potential PET-OMAD, relaxation, and quasi-harmonic phonons in supercells (2-atom unit cell): 20 s on 4 vCPUs (AMD EPYC)"}, {"method": "PET-OMat", "program": "the learned potential PET-OMat", "relaxed_again_from": "r²SCAN+rVV10", "calculation": "harmonic phonons in a learned potential", "qualified_as": {"heat capacity": "harmonic, at constant volume, on a structure that the potential relaxed and DFT didn't, at 298 K", "standard entropy": "harmonic, on a structure that the potential relaxed and DFT didn't, at 298 K"}, "values": {"heat capacity": 24.8, "standard entropy": 61.2}, "minus_measured": {"heat capacity": -1.6, "standard entropy": 4.7}, "vCPU_hours": 0.022, "longest_run": "phonopy, phonon spectrum and thermal properties from given force constants (2 atoms): 2 s on 4 vCPUs (AMD EPYC)"}], "GGAs": [{"method": "PBEsol, quasi-harmonic to first order, at constant pressure, with the electrons' part, if any, at 300 K, on the crystal relaxed again in that", "program": "The DFT code; the learned potential PET-OMAD; the learned potential PET-MAD; the learned potential PET-OMat", "relaxed_again_from": "r²SCAN+rVV10", "calculation": "quasi-harmonic phonons", "notes": ["Learned potentials only chose its wavevectors and screened its stability."], "values": {"heat capacity": 27.4}, "minus_measured": {"heat capacity": 0.9}, "vCPU_hours": 0.14, "longest_run": "PBEsol single point (8 atoms, 48 k-points): 7 s on 4 vCPUs (Intel Xeon)"}], "meta-GGAs": [{"method": "r²SCAN+rVV10, quasi-harmonic to first order, at constant pressure, with the electrons' part, if any, at 300 K", "program": "The DFT code; the learned potential PET-OMAD; the learned potential PET-MAD; the learned potential PET-OMat", "structure_from": "r²SCAN+rVV10", "calculation": "quasi-harmonic phonons", "notes": ["Learned potentials only chose its wavevectors and screened its stability."], "values": {"heat capacity": 26.5}, "minus_measured": {"heat capacity": 0.1}, "vCPU_hours": 2.2, "longest_run": "r²SCAN+rVV10 single point (8 atoms, 36 k-points): 4.8 min on 4 vCPUs (Intel Xeon)"}]}, "without_a_value": [{"methods": ["quasi-harmonic phonons in a learned potential (potential: PET-OMat)"], "why": "It ran, and gave no value of this that we count. Its report says: The expansion isn't settled, since some modes change so steeply with strain that the approximation fails by 300 K, as it does near a soft mode or in a very anharmonic crystal."}]}